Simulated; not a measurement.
{"formula": "Na", "space_group": "Im-3m", "property": "stiffness", "units": {"bulk modulus": "GPa", "isotropic shear modulus": "GPa", "elastic constant C₁₁": "GPa", "elastic constant C₁₂": "GPa", "elastic constant C₄₄": "GPa"}, "notes": ["Crystals usually soften as they warm, so a modulus that is measured at room temperature tends to lie below the true one at 0 K.", "The starting structure is a measured one from the Crystallography Open Database, with 1 atom in the primitive cell.", "A method without structure_from relaxed the crystal itself. Its time sums all of its runs on this crystal, with any search of magnetic orders. A method with structure_from starts from that ground state, whose runs its time leaves out, and so does one with relaxed_again_from, which then relaxes the crystal by its own method. Runs on elements and free atoms, which many crystals share, are mostly left out too. Machines differ, so like runs' times can differ severalfold. K-points are counted before symmetry."], "measured": [{"quantity": "bulk modulus", "value": 6.7, "conditions": "from single-crystal elastic constants", "source": "assessed by Chen and Sundman, Acta Materialia, 2001"}, {"quantity": "isotropic shear modulus", "value": 2.1, "conditions": "a Voigt–Reuss–Hill average, from single-crystal elastic constants", "source": "assessed by Chen and Sundman, Acta Materialia, 2001"}, {"quantity": "isotropic Poisson's ratio", "value": 0.361, "conditions": "a Voigt–Reuss–Hill average, from single-crystal elastic constants", "source": "assessed by Chen and Sundman, Acta Materialia, 2001"}, {"quantity": "elastic constant C₁₁", "value": 7.69, "conditions": "at room temperature, on a single crystal", "source": "quoted by Yousefpour and Bhattacharya, arXiv:2612.09144, 2026"}, {"quantity": "elastic constant C₁₂", "value": 6.47, "conditions": "at room temperature, on a single crystal", "source": "quoted by Yousefpour and Bhattacharya, arXiv:2612.09144, 2026"}, {"quantity": "elastic constant C₄₄", "value": 4.31, "conditions": "at room temperature, on a single crystal", "source": "quoted by Yousefpour and Bhattacharya, arXiv:2612.09144, 2026"}], "calculated": {"learned potentials": [{"method": "PET-OMAD, Reuss's bound at 300 K, on a structure that the potential relaxed and DFT didn't", "program": "the learned potential PET-OMAD", "relaxed_again_from": "r²SCAN", "calculation": "quasi-harmonic phonons in a learned potential", "values": {"bulk modulus": 6.66}, "details": {"bulk modulus": "and 8.0 at 0 K without vibrations"}, "minus_measured": {"bulk modulus": -0.04}, "vCPU_hours": 0.038, "longest_run": "The learned potential PET-OMAD, relaxation, and quasi-harmonic phonons in supercells (1-atom unit cell): 22 s on 4 vCPUs (Intel Xeon)"}, {"method": "PET-OMat, Reuss's bound at 300 K, on a structure that the potential relaxed and DFT didn't", "program": "the learned potential PET-OMat", "relaxed_again_from": "r²SCAN", "calculation": "quasi-harmonic phonons in a learned potential", "values": {"bulk modulus": 6.49}, "details": {"bulk modulus": "and 8.0 at 0 K without vibrations"}, "minus_measured": {"bulk modulus": -0.21}, "vCPU_hours": 0.036, "longest_run": "The learned potential PET-OMat, relaxation, and quasi-harmonic phonons in supercells (1-atom unit cell): 19 s on 4 vCPUs (Intel Xeon)"}], "the local density approximation": [{"method": "LDA", "program": "our DFT code", "structure_from": "LDA", "calculation": "small strains", "values": {"bulk modulus": 9.21, "isotropic shear modulus": 3.18, "isotropic Poisson's ratio": 0.345, "elastic constant C₁₁": 10.3, "elastic constant C₁₂": 8.7, "elastic constant C₄₄": 7.1}, "minus_measured": {"bulk modulus": 2.51, "isotropic shear modulus": 1.08, "isotropic Poisson's ratio": -0.016, "elastic constant C₁₁": 2.6, "elastic constant C₁₂": 2.23, "elastic constant C₄₄": 2.79}, "vCPU_hours": 0.014, "longest_run": "Our DFT code, LDA relaxation in a fixed cell for the elastic constants (1 atom, 23×23×23 k-mesh, 1 step): 7 s on 4 vCPUs (AMD EPYC)"}], "GGAs": [{"method": "AM05", "program": "VASP 6.6.1", "structure_from": "AM05", "calculation": "small strains", "values": {"bulk modulus": 7.41, "isotropic shear modulus": 2.78, "isotropic Poisson's ratio": 0.334, "elastic constant C₁₁": 8.4, "elastic constant C₁₂": 6.9, "elastic constant C₄₄": 6.2}, "minus_measured": {"bulk modulus": 0.71, "isotropic shear modulus": 0.68, "isotropic Poisson's ratio": -0.027, "elastic constant C₁₁": 0.71, "elastic constant C₁₂": 0.43, "elastic constant C₄₄": 1.89}}, {"method": "BLYP", "program": "our DFT code", "structure_from": "BLYP", "calculation": "small strains", "values": {"bulk modulus": 7.3, "isotropic shear modulus": 2.34, "isotropic Poisson's ratio": 0.355, "elastic constant C₁₁": 8.0, "elastic constant C₁₂": 7.0, "elastic constant C₄₄": 5.6}, "minus_measured": {"bulk modulus": 0.6, "isotropic shear modulus": 0.24, "isotropic Poisson's ratio": -0.006, "elastic constant C₁₁": 0.31, "elastic constant C₁₂": 0.53, "elastic constant C₄₄": 1.29}, "vCPU_hours": 0.027, "longest_run": "Our DFT code, BLYP relaxation in a fixed cell for the elastic constants (1 atom, 22×22×22 k-mesh, 1 step): 14 s on 4 vCPUs (Intel Xeon)"}, {"method": "PBE", "program": "our DFT code", "structure_from": "PBE", "calculation": "small strains", "values": {"bulk modulus": 7.83, "isotropic shear modulus": 2.77, "isotropic Poisson's ratio": 0.342, "elastic constant C₁₁": 8.8, "elastic constant C₁₂": 7.3, "elastic constant C₄₄": 6.2}, "minus_measured": {"bulk modulus": 1.13, "isotropic shear modulus": 0.67, "isotropic Poisson's ratio": -0.019, "elastic constant C₁₁": 1.11, "elastic constant C₁₂": 0.83, "elastic constant C₄₄": 1.89}, "vCPU_hours": 0.034, "longest_run": "Our DFT code, PBE relaxation in a fixed cell for the elastic constants (1 atom, 23×23×23 k-mesh, 1 step): 16 s on 4 vCPUs (Intel Xeon)"}, {"method": "PBEsol", "program": "our DFT code", "structure_from": "PBEsol", "calculation": "small strains", "values": {"bulk modulus": 7.95, "isotropic shear modulus": 2.89, "isotropic Poisson's ratio": 0.338, "elastic constant C₁₁": 9.0, "elastic constant C₁₂": 7.4, "elastic constant C₄₄": 6.4}, "minus_measured": {"bulk modulus": 1.25, "isotropic shear modulus": 0.79, "isotropic Poisson's ratio": -0.023, "elastic constant C₁₁": 1.31, "elastic constant C₁₂": 0.93, "elastic constant C₄₄": 2.09}, "vCPU_hours": 0.011, "longest_run": "Our DFT code, PBEsol relaxation in a fixed cell for the elastic constants (1 atom, 23×23×23 k-mesh, 1 step): 5 s on 4 vCPUs (AMD EPYC)"}, {"method": "PBEsol, Reuss's bound at 300 K, on the crystal relaxed again in that", "program": "Our DFT code; the learned potential PET-OMAD; the learned potential PET-MAD; the learned potential PET-OMat", "relaxed_again_from": "r²SCAN", "calculation": "quasi-harmonic phonons", "notes": ["Learned potentials only chose its wavevectors and screened its stability."], "values": {"bulk modulus": 6.61}, "details": {"bulk modulus": "and 7.8 at 0 K without vibrations"}, "minus_measured": {"bulk modulus": -0.09}, "vCPU_hours": 0.48, "longest_run": "Our DFT code, PBEsol single point (12 atoms, 80 k-points): 30 s on 4 vCPUs (Intel Xeon)"}, {"method": "revPBE", "program": "our DFT code", "structure_from": "revPBE", "calculation": "small strains", "values": {"bulk modulus": 7.03, "isotropic shear modulus": 2.57, "isotropic Poisson's ratio": 0.337, "elastic constant C₁₁": 7.9, "elastic constant C₁₂": 6.6, "elastic constant C₄₄": 5.7}, "minus_measured": {"bulk modulus": 0.33, "isotropic shear modulus": 0.47, "isotropic Poisson's ratio": -0.024, "elastic constant C₁₁": 0.21, "elastic constant C₁₂": 0.13, "elastic constant C₄₄": 1.39}, "vCPU_hours": 0.012, "longest_run": "Our DFT code, revPBE relaxation in a fixed cell for the elastic constants (1 atom, 22×22×22 k-mesh, 1 step): 6 s on 4 vCPUs (AMD EPYC)"}, {"method": "RPBE", "program": "our DFT code", "structure_from": "RPBE", "calculation": "small strains", "values": {"bulk modulus": 7.1, "isotropic shear modulus": 2.56, "isotropic Poisson's ratio": 0.339, "elastic constant C₁₁": 8.0, "elastic constant C₁₂": 6.7, "elastic constant C₄₄": 5.7}, "minus_measured": {"bulk modulus": 0.4, "isotropic shear modulus": 0.46, "isotropic Poisson's ratio": -0.022, "elastic constant C₁₁": 0.31, "elastic constant C₁₂": 0.23, "elastic constant C₄₄": 1.39}, "vCPU_hours": 0.013, "longest_run": "Our DFT code, RPBE relaxation in a fixed cell for the elastic constants (1 atom, 22×22×22 k-mesh, 1 step): 7 s on 4 vCPUs (AMD EPYC)"}], "GGAs with dispersion forces": [{"method": "BEEF-vdW", "program": "VASP 6.6.1", "structure_from": "BEEF-vdW", "calculation": "small strains", "values": {"bulk modulus": 7.51, "isotropic shear modulus": 2.22, "isotropic Poisson's ratio": 0.365, "elastic constant C₁₁": 8.0, "elastic constant C₁₂": 7.2, "elastic constant C₄₄": 5.7}, "minus_measured": {"bulk modulus": 0.81, "isotropic shear modulus": 0.12, "isotropic Poisson's ratio": 0.004, "elastic constant C₁₁": 0.31, "elastic constant C₁₂": 0.73, "elastic constant C₄₄": 1.39}}, {"method": "optB86b-vdW", "program": "VASP 6.6.1", "structure_from": "optB86b-vdW", "calculation": "small strains", "values": {"bulk modulus": 7.69, "isotropic shear modulus": 2.79, "isotropic Poisson's ratio": 0.338, "elastic constant C₁₁": 8.6, "elastic constant C₁₂": 7.2, "elastic constant C₄₄": 6.3}, "minus_measured": {"bulk modulus": 0.99, "isotropic shear modulus": 0.69, "isotropic Poisson's ratio": -0.023, "elastic constant C₁₁": 0.91, "elastic constant C₁₂": 0.73, "elastic constant C₄₄": 1.99}}, {"method": "optB88-vdW", "program": "VASP 6.6.1", "structure_from": "optB88-vdW", "calculation": "small strains", "values": {"bulk modulus": 7.91, "isotropic shear modulus": 2.77, "isotropic Poisson's ratio": 0.344, "elastic constant C₁₁": 8.8, "elastic constant C₁₂": 7.5, "elastic constant C₄₄": 6.3}, "minus_measured": {"bulk modulus": 1.21, "isotropic shear modulus": 0.67, "isotropic Poisson's ratio": -0.017, "elastic constant C₁₁": 1.11, "elastic constant C₁₂": 1.03, "elastic constant C₄₄": 1.99}}, {"method": "PBE+D3", "program": "our DFT code", "structure_from": "PBE+D3", "calculation": "small strains", "values": {"bulk modulus": 8.96, "isotropic shear modulus": 3.31, "isotropic Poisson's ratio": 0.336, "elastic constant C₁₁": 10.2, "elastic constant C₁₂": 8.3, "elastic constant C₄₄": 7.2}, "minus_measured": {"bulk modulus": 2.26, "isotropic shear modulus": 1.21, "isotropic Poisson's ratio": -0.025, "elastic constant C₁₁": 2.5, "elastic constant C₁₂": 1.83, "elastic constant C₄₄": 2.89}, "vCPU_hours": 0.024, "longest_run": "Our DFT code, PBE+D3 relaxation in a fixed cell for the elastic constants (1 atom, 23×23×23 k-mesh, 1 step): 17 s on 4 vCPUs (Intel Xeon)"}, {"method": "rev-vdW-DF2", "program": "VASP 6.6.1", "structure_from": "rev-vdW-DF2", "calculation": "small strains", "values": {"bulk modulus": 7.84, "isotropic shear modulus": 2.75, "isotropic Poisson's ratio": 0.343, "elastic constant C₁₁": 8.7, "elastic constant C₁₂": 7.4, "elastic constant C₄₄": 6.3}, "minus_measured": {"bulk modulus": 1.14, "isotropic shear modulus": 0.65, "isotropic Poisson's ratio": -0.018, "elastic constant C₁₁": 1.01, "elastic constant C₁₂": 0.93, "elastic constant C₄₄": 1.99}}, {"method": "revPBE+D3", "program": "our DFT code", "structure_from": "revPBE+D3", "calculation": "small strains", "values": {"bulk modulus": 8.81, "isotropic shear modulus": 3.45, "isotropic Poisson's ratio": 0.327, "elastic constant C₁₁": 10.2, "elastic constant C₁₂": 8.1, "elastic constant C₄₄": 7.3}, "minus_measured": {"bulk modulus": 2.11, "isotropic shear modulus": 1.35, "isotropic Poisson's ratio": -0.034, "elastic constant C₁₁": 2.5, "elastic constant C₁₂": 1.63, "elastic constant C₄₄": 2.99}, "vCPU_hours": 0.011, "longest_run": "Our DFT code, revPBE+D3 relaxation in a fixed cell for the elastic constants (1 atom, 23×23×23 k-mesh, 1 step): 6 s on 4 vCPUs (AMD EPYC)"}, {"method": "rVV10", "program": "VASP 6.6.1", "structure_from": "rVV10", "calculation": "small strains", "values": {"bulk modulus": 8.58, "isotropic shear modulus": 2.98, "isotropic Poisson's ratio": 0.344, "elastic constant C₁₁": 9.6, "elastic constant C₁₂": 8.1, "elastic constant C₄₄": 6.6}, "minus_measured": {"bulk modulus": 1.88, "isotropic shear modulus": 0.88, "isotropic Poisson's ratio": -0.017, "elastic constant C₁₁": 1.91, "elastic constant C₁₂": 1.63, "elastic constant C₄₄": 2.29}}, {"method": "vdW-DF-cx", "program": "VASP 6.6.1", "structure_from": "vdW-DF-cx", "calculation": "small strains", "values": {"bulk modulus": 7.0, "isotropic shear modulus": 2.64, "isotropic Poisson's ratio": 0.332, "elastic constant C₁₁": 7.9, "elastic constant C₁₂": 6.5, "elastic constant C₄₄": 5.9}, "minus_measured": {"bulk modulus": 0.3, "isotropic shear modulus": 0.54, "isotropic Poisson's ratio": -0.029, "elastic constant C₁₁": 0.21, "elastic constant C₁₂": 0.03, "elastic constant C₄₄": 1.59}}, {"method": "vdW-DF2", "program": "VASP 6.6.1", "structure_from": "vdW-DF2", "calculation": "small strains", "values": {"bulk modulus": 8.17, "isotropic shear modulus": 2.65, "isotropic Poisson's ratio": 0.354, "elastic constant C₁₁": 9.0, "elastic constant C₁₂": 7.8, "elastic constant C₄₄": 6.1}, "minus_measured": {"bulk modulus": 1.47, "isotropic shear modulus": 0.55, "isotropic Poisson's ratio": -0.007, "elastic constant C₁₁": 1.31, "elastic constant C₁₂": 1.33, "elastic constant C₄₄": 1.79}}, {"method": "vdW-DF3-opt2", "program": "VASP 6.6.1", "structure_from": "vdW-DF3-opt2", "calculation": "small strains", "values": {"bulk modulus": 8.07, "isotropic shear modulus": 2.81, "isotropic Poisson's ratio": 0.344, "elastic constant C₁₁": 9.0, "elastic constant C₁₂": 7.6, "elastic constant C₄₄": 6.4}, "minus_measured": {"bulk modulus": 1.37, "isotropic shear modulus": 0.71, "isotropic Poisson's ratio": -0.017, "elastic constant C₁₁": 1.31, "elastic constant C₁₂": 1.13, "elastic constant C₄₄": 2.09}}], "meta-GGAs": [{"method": "LAK", "program": "VASP 6.6.1", "relaxed_again_from": "LAK", "calculation": "small strains", "values": {"bulk modulus": 8.04, "isotropic shear modulus": 2.98, "isotropic Poisson's ratio": 0.335, "elastic constant C₁₁": 9.1, "elastic constant C₁₂": 7.5, "elastic constant C₄₄": 6.5}, "minus_measured": {"bulk modulus": 1.34, "isotropic shear modulus": 0.88, "isotropic Poisson's ratio": -0.026, "elastic constant C₁₁": 1.41, "elastic constant C₁₂": 1.03, "elastic constant C₄₄": 2.19}}, {"method": "MS2", "program": "VASP 6.6.1", "relaxed_again_from": "MS2", "calculation": "small strains", "values": {"bulk modulus": 7.93, "isotropic shear modulus": 2.86, "isotropic Poisson's ratio": 0.339, "elastic constant C₁₁": 8.9, "elastic constant C₁₂": 7.4, "elastic constant C₄₄": 6.4}, "minus_measured": {"bulk modulus": 1.23, "isotropic shear modulus": 0.76, "isotropic Poisson's ratio": -0.022, "elastic constant C₁₁": 1.21, "elastic constant C₁₂": 0.93, "elastic constant C₄₄": 2.09}}, {"method": "OFR2", "program": "VASP 6.6.1", "structure_from": "OFR2", "calculation": "small strains", "qualified_as": {"elastic constant C₄₄": "from a calculation that gave no moduli"}, "values": {"elastic constant C₄₄": 6.6}}, {"method": "revTPSS", "program": "VASP 6.6.1", "relaxed_again_from": "revTPSS", "calculation": "small strains", "values": {"bulk modulus": 7.53, "isotropic shear modulus": 2.84, "isotropic Poisson's ratio": 0.333, "elastic constant C₁₁": 8.5, "elastic constant C₁₂": 7.0, "elastic constant C₄₄": 6.3}, "minus_measured": {"bulk modulus": 0.83, "isotropic shear modulus": 0.74, "isotropic Poisson's ratio": -0.028, "elastic constant C₁₁": 0.81, "elastic constant C₁₂": 0.53, "elastic constant C₄₄": 1.99}}, {"method": "r²SCAN", "program": "our DFT code", "structure_from": "r²SCAN", "calculation": "small strains", "values": {"bulk modulus": 7.72, "isotropic shear modulus": 2.91, "isotropic Poisson's ratio": 0.332, "elastic constant C₁₁": 8.8, "elastic constant C₁₂": 7.2, "elastic constant C₄₄": 6.4}, "minus_measured": {"bulk modulus": 1.02, "isotropic shear modulus": 0.81, "isotropic Poisson's ratio": -0.029, "elastic constant C₁₁": 1.11, "elastic constant C₁₂": 0.73, "elastic constant C₄₄": 2.09}, "vCPU_hours": 0.049, "longest_run": "Our DFT code, r²SCAN relaxation in a fixed cell for the elastic constants (1 atom, 22×22×22 k-mesh, 1 step): 7 s on 16 vCPUs (Intel Xeon)"}, {"method": "r²SCAN", "program": "VASP 6.6.1", "relaxed_again_from": "r²SCAN", "calculation": "small strains", "values": {"bulk modulus": 7.74, "isotropic shear modulus": 2.9, "isotropic Poisson's ratio": 0.334, "elastic constant C₁₁": 8.8, "elastic constant C₁₂": 7.2, "elastic constant C₄₄": 6.4}, "minus_measured": {"bulk modulus": 1.04, "isotropic shear modulus": 0.8, "isotropic Poisson's ratio": -0.027, "elastic constant C₁₁": 1.11, "elastic constant C₁₂": 0.73, "elastic constant C₄₄": 2.09}}, {"method": "r²SCAN+D3", "program": "our DFT code", "structure_from": "r²SCAN+D3", "calculation": "small strains", "values": {"bulk modulus": 8.22, "isotropic shear modulus": 3.12, "isotropic Poisson's ratio": 0.332, "elastic constant C₁₁": 9.4, "elastic constant C₁₂": 7.6, "elastic constant C₄₄": 6.8}, "minus_measured": {"bulk modulus": 1.52, "isotropic shear modulus": 1.02, "isotropic Poisson's ratio": -0.029, "elastic constant C₁₁": 1.71, "elastic constant C₁₂": 1.13, "elastic constant C₄₄": 2.49}, "vCPU_hours": 0.067, "longest_run": "Our DFT code, r²SCAN+D3 relaxation in a fixed cell for the elastic constants (1 atom, 23×23×23 k-mesh, 1 step): 9 s on 16 vCPUs (Intel Xeon)"}, {"method": "r²SCAN+D4", "program": "our DFT code", "structure_from": "r²SCAN+D4", "calculation": "small strains", "values": {"bulk modulus": 7.75, "isotropic shear modulus": 2.93, "isotropic Poisson's ratio": 0.332, "elastic constant C₁₁": 8.8, "elastic constant C₁₂": 7.2, "elastic constant C₄₄": 6.4}, "minus_measured": {"bulk modulus": 1.05, "isotropic shear modulus": 0.83, "isotropic Poisson's ratio": -0.029, "elastic constant C₁₁": 1.11, "elastic constant C₁₂": 0.73, "elastic constant C₄₄": 2.09}, "vCPU_hours": 0.056, "longest_run": "Our DFT code, r²SCAN+D4 relaxation in a fixed cell for the elastic constants (1 atom, 22×22×22 k-mesh, 1 step): 6 s on 16 vCPUs (AMD EPYC)"}, {"method": "r²SCAN+rVV10", "program": "our DFT code", "structure_from": "r²SCAN+rVV10", "calculation": "small strains", "values": {"bulk modulus": 7.86, "isotropic shear modulus": 2.97, "isotropic Poisson's ratio": 0.332, "elastic constant C₁₁": 9.0, "elastic constant C₁₂": 7.3, "elastic constant C₄₄": 6.5}, "minus_measured": {"bulk modulus": 1.16, "isotropic shear modulus": 0.87, "isotropic Poisson's ratio": -0.029, "elastic constant C₁₁": 1.31, "elastic constant C₁₂": 0.83, "elastic constant C₄₄": 2.19}, "vCPU_hours": 0.036, "longest_run": "Our DFT code, r²SCAN+rVV10 relaxation in a fixed cell for the elastic constants (1 atom, 22×22×22 k-mesh, 1 step): 4 s on 16 vCPUs (AMD EPYC)"}, {"method": "r²SCAN, Reuss's bound at 300 K", "program": "Our DFT code; the learned potential PET-OMAD; the learned potential PET-MAD; the learned potential PET-OMat", "structure_from": "r²SCAN", "calculation": "quasi-harmonic phonons", "notes": ["Learned potentials only chose its wavevectors and screened its stability."], "values": {"bulk modulus": 6.58}, "details": {"bulk modulus": "and 7.6 at 0 K without vibrations"}, "minus_measured": {"bulk modulus": -0.12}, "vCPU_hours": 1.3, "longest_run": "Our DFT code, r²SCAN single point (12 atoms, 72 k-points): 29 s on 16 vCPUs (Intel Xeon)"}, {"method": "SCAN", "program": "VASP 6.6.1", "relaxed_again_from": "SCAN", "calculation": "small strains", "values": {"bulk modulus": 7.74, "isotropic shear modulus": 2.8, "isotropic Poisson's ratio": 0.338, "elastic constant C₁₁": 8.7, "elastic constant C₁₂": 7.3, "elastic constant C₄₄": 6.4}, "minus_measured": {"bulk modulus": 1.04, "isotropic shear modulus": 0.7, "isotropic Poisson's ratio": -0.023, "elastic constant C₁₁": 1.01, "elastic constant C₁₂": 0.83, "elastic constant C₄₄": 2.09}}], "hybrid functionals": [{"method": "HSE06", "program": "our DFT code", "structure_from": "HSE06", "calculation": "small strains in HSE06", "notes": ["Our DFT code strained the relaxed crystal in HSE06. Its stresses are corrected for a coarse k-mesh by runs of r²SCAN."], "caution": "Some of these results are doubtful; see the notes after them.", "values": {"bulk modulus": 7.61, "elastic constant C₄₄": 6.2}, "minus_measured": {"bulk modulus": 0.91, "elastic constant C₄₄": 1.89}, "vCPU_hours": 0.46, "longest_run": "Our DFT code, HSE06 single point for the elastic constants (1 atom, 13×13×13 k-mesh): 25 s on 16 vCPUs (AMD EPYC)", "notes_on_the_results": {"notes": ["r²SCAN has next to no gap there, so that correction is rough.", "With 2,197 k-points on the coarse mesh in place of 1,331, the bulk and shear moduli are 7.6 and 2.7 GPa, and single strains' stiffnesses move by up to 22%."]}}, {"method": "HSE06+D3", "program": "our DFT code", "structure_from": "HSE06+D3", "calculation": "small strains in HSE06", "notes": ["Our DFT code strained the relaxed crystal in HSE06+D3. Its stresses are corrected for a coarse k-mesh by runs of r²SCAN+rVV10."], "caution": "Some of these results are doubtful; see the notes after them.", "values": {"bulk modulus": 9.41, "elastic constant C₄₄": 7.6}, "minus_measured": {"bulk modulus": 2.71, "elastic constant C₄₄": 3.29}, "vCPU_hours": 0.43, "longest_run": "Our DFT code, HSE06+D3 single point for the elastic constants (1 atom, 13×13×13 k-mesh): 20 s on 16 vCPUs (AMD EPYC)", "notes_on_the_results": {"notes": ["r²SCAN has next to no gap there, so that correction is rough.", "With 2,197 k-points on the coarse mesh in place of 1,331, the bulk and shear moduli are 9.4 and 3.2 GPa, and single strains' stiffnesses move by up to 25%."]}}, {"method": "HSEsol", "program": "our DFT code", "structure_from": "HSEsol", "calculation": "small strains in a hybrid", "notes": ["Our DFT code strained the relaxed crystal in HSEsol. Its stresses are corrected for a coarse k-mesh by runs of r²SCAN.", "Those differ slightly, which adds to the error of any difference between the runs, and can by itself fail a check."], "caution": "Some of these results are doubtful; see the notes after them.", "values": {"bulk modulus": 7.75, "elastic constant C₄₄": 6.4}, "minus_measured": {"bulk modulus": 1.05, "elastic constant C₄₄": 2.09}, "vCPU_hours": 0.66, "longest_run": "Our DFT code, HSEsol single point for the elastic constants (1 atom, 13×13×13 k-mesh): 48 s on 16 vCPUs (Intel Xeon)", "notes_on_the_results": {"notes": ["r²SCAN has next to no gap there, so that correction is rough.", "With 2,197 k-points on the coarse mesh in place of 1,331, the bulk and shear moduli are 7.8 and 2.7 GPa, and single strains' stiffnesses move by up to 22%."]}}, {"method": "r²SCANh", "program": "our DFT code", "structure_from": "r²SCANh", "calculation": "small strains in a hybrid", "notes": ["Those differ slightly, which adds to the error of any difference between the runs, and can by itself fail a check."], "caution": "Some of these results are doubtful; see the notes after them.", "values": {"bulk modulus": 7.76}, "minus_measured": {"bulk modulus": 1.06}, "vCPU_hours": 0.86, "longest_run": "Our DFT code, r²SCANh single point for the elastic constants (1 atom, 13×13×13 k-mesh): 47 s on 16 vCPUs (AMD EPYC)", "notes_on_the_results": {"notes": ["The stiffness against some strain depends too strongly on the k-mesh.", "With 2,197 k-points on the coarse mesh in place of 1,331, the bulk and shear moduli are 7.8 and 2.5 GPa, and single strains' stiffnesses move by up to 61%."]}}], "the RPA": [{"method": "RPA", "program": "our DFT code", "structure_from": "r²SCAN", "calculation": "the RPA on the bulk modulus", "uncertainty_of_the_calculation": {"bulk modulus": 0.93}, "values": {"bulk modulus": 7.98}, "minus_measured": {"bulk modulus": 1.28}, "vCPU_hours": 25, "longest_run": "Our DFT code, RPA@r²SCAN total energy at reduced cutoffs with its ground state (1 atom, 8×8×8 k-mesh, 104 empty bands, 200 eV response cutoff): 21 min on 16 vCPUs (AMD EPYC)"}]}, "without_a_value": [{"methods": ["AFQMC on the volume, on r²SCAN in our DFT code"], "why": "Our set-up doesn't run it: As it's set up here, AFQMC walks closed shells at one k-point, so it takes only an insulator without moments, and this crystal isn't one."}, {"methods": ["quasi-harmonic phonons in a learned potential (potential: PET-MAD), on r²SCAN in our DFT code"], "why": "It ran, and gave no value of this that we count. Its report says: The bulk modulus, 9.6 GPa in the static crystal, changes far more steeply with that than a crystal's usually does. So the 0.9 GPa that it comes to when warm isn't counted as a result, and the coefficients, which are divided by it, are less sure."}, {"methods": ["small strains in a hybrid, on PBE0 in our DFT code"], "why": "It ran, and gave no value of this that we count. Its report says: There are no reliable elastic constants in PBE0. The stiffness against some strain depends too strongly on the k-mesh."}, {"methods": ["small strains in a hybrid, on B3LYP in our DFT code"], "why": "It ran, and gave no value of this that we count. Its report says: There are no reliable elastic constants in B3LYP. The stiffness against some strain depends too strongly on the k-mesh."}, {"methods": ["small strains in a hybrid, on r²SCAN0 in our DFT code"], "why": "It ran, and gave no value of this that we count. Its report says: There are no reliable elastic constants in r²SCAN0. The stiffness against some strain depends too strongly on the k-mesh."}], "notes_on_the_results": {"notes_on_several_methods": [{"methods": ["LAK", "MS2", "revTPSS", "r²SCAN in VASP 6.6.1", "SCAN"], "note": "VASP left the PAW compensation charge out of the functional (LNOAUGXC), except in each run's rough start in PBEsol."}, {"methods": ["LAK", "MS2", "revTPSS", "r²SCAN in VASP 6.6.1", "SCAN"]}]}}